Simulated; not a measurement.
{"formula": "Na2MoO4", "space_group": "Fd-3m", "property": "permittivity and refractive index", "units": {}, "notes": ["An index that is measured with visible or near-infrared light lies above its long-wavelength limit, and the more so the nearer the light is to the gap.", "The starting structure is a measured one from the Crystallography Open Database, with 14 atoms in the primitive cell.", "The ground states with a U are in PBE+U (U = 4.38 eV on Mo).", "A method without structure_from relaxed the crystal itself. Its time sums all of its runs on this crystal, with any search of magnetic orders. A method with structure_from starts from that ground state, whose runs its time leaves out, and so does one with relaxed_again_from, which then relaxes the crystal by its own method. Runs on elements and free atoms, which many crystals share, are mostly left out too. Machines differ, so like runs' times can differ severalfold. K-points are counted before symmetry."], "notes_on_several_methods": [{"methods": ["B3LYP, of the electrons alone, at long wavelengths", "HSE06+D3, of the electrons alone, at long wavelengths", "HSE06, of the electrons alone, at long wavelengths", "HSEsol, of the electrons alone, at long wavelengths", "PBE0, of the electrons alone, at long wavelengths", "r²SCAN0, of the electrons alone, at long wavelengths", "r²SCANh, of the electrons alone, at long wavelengths"], "note": "The force constants come from a coarser k-mesh than usual, and are corrected by the change that r²SCAN shows between the two."}], "measured": [{"quantity": "refractive index", "value": 1.714, "conditions": "for white light, by immersing grains in oils, on a powder", "source": "Swanson et al., NBS Monograph 25, Section 1, 1962"}], "calculated": {"the local density approximation": [{"method": "LDA, of the electrons alone, at long wavelengths", "program": "our DFT code", "structure_from": "LDA", "calculation": "the dielectric response", "qualified_as": {"refractive index": "not at the measured wavelength"}, "values": {"refractive index": 1.74}, "vCPU_hours": 0.046, "longest_run": "Our DFT code, LDA DFPT Γ-point phonons, permittivity and Born charges with their ground state (14 atoms, 4×4×4 k-mesh): 41 s on 4 vCPUs (AMD EPYC)"}], "GGAs": [{"method": "BLYP, of the electrons alone, at long wavelengths", "program": "our DFT code", "structure_from": "BLYP", "calculation": "the dielectric response", "qualified_as": {"refractive index": "not at the measured wavelength"}, "values": {"refractive index": 1.68}, "vCPU_hours": 0.043, "longest_run": "Our DFT code, BLYP DFPT Γ-point phonons, permittivity and Born charges with their ground state (14 atoms, 4×4×4 k-mesh): 39 s on 4 vCPUs (AMD EPYC)"}, {"method": "PBE, of the electrons alone, at long wavelengths", "program": "our DFT code", "structure_from": "PBE", "calculation": "the dielectric response", "qualified_as": {"refractive index": "not at the measured wavelength"}, "values": {"refractive index": 1.69}, "vCPU_hours": 0.044, "longest_run": "Our DFT code, PBE DFPT Γ-point phonons, permittivity and Born charges with their ground state (14 atoms, 4×4×4 k-mesh): 40 s on 4 vCPUs (AMD EPYC)"}, {"method": "PBEsol, of the electrons alone, at long wavelengths", "program": "our DFT code", "structure_from": "PBEsol", "calculation": "the dielectric response", "qualified_as": {"refractive index": "not at the measured wavelength"}, "values": {"refractive index": 1.71}, "vCPU_hours": 0.1, "longest_run": "Our DFT code, PBEsol DFPT Γ-point phonons, permittivity and Born charges with their ground state (14 atoms, 4×4×4 k-mesh): 91 s on 4 vCPUs (Intel Xeon)"}, {"method": "revPBE, of the electrons alone, at long wavelengths", "program": "our DFT code", "structure_from": "revPBE", "calculation": "the dielectric response", "qualified_as": {"refractive index": "not at the measured wavelength"}, "values": {"refractive index": 1.66}, "vCPU_hours": 0.053, "longest_run": "Our DFT code, revPBE DFPT Γ-point phonons, permittivity and Born charges with their ground state (14 atoms, 4×4×4 k-mesh): 48 s on 4 vCPUs (AMD EPYC)"}, {"method": "RPBE, of the electrons alone, at long wavelengths", "program": "our DFT code", "structure_from": "RPBE", "calculation": "the dielectric response", "qualified_as": {"refractive index": "not at the measured wavelength"}, "values": {"refractive index": 1.66}, "vCPU_hours": 0.053, "longest_run": "Our DFT code, RPBE DFPT Γ-point phonons, permittivity and Born charges with their ground state (14 atoms, 4×4×4 k-mesh): 48 s on 4 vCPUs (AMD EPYC)"}], "GGAs with dispersion forces": [{"method": "PBE+D3, of the electrons alone, at long wavelengths", "program": "our DFT code", "structure_from": "PBE+D3", "calculation": "the dielectric response", "qualified_as": {"refractive index": "not at the measured wavelength"}, "values": {"refractive index": 1.71}, "vCPU_hours": 0.042, "longest_run": "Our DFT code, PBE+D3 DFPT Γ-point phonons, permittivity and Born charges with their ground state (14 atoms, 4×4×4 k-mesh): 38 s on 4 vCPUs (AMD EPYC)"}, {"method": "revPBE+D3, of the electrons alone, at long wavelengths", "program": "our DFT code", "structure_from": "revPBE+D3", "calculation": "the dielectric response", "qualified_as": {"refractive index": "not at the measured wavelength"}, "values": {"refractive index": 1.69}, "vCPU_hours": 0.046, "longest_run": "Our DFT code, revPBE+D3 DFPT Γ-point phonons, permittivity and Born charges with their ground state (14 atoms, 4×4×4 k-mesh): 41 s on 4 vCPUs (AMD EPYC)"}], "meta-GGAs": [{"method": "r²SCAN+D3, of the electrons alone, at long wavelengths", "program": "our DFT code", "structure_from": "r²SCAN+D3", "calculation": "the dielectric response", "qualified_as": {"refractive index": "not at the measured wavelength"}, "values": {"refractive index": 1.68}, "vCPU_hours": 0.13, "longest_run": "Our DFT code, r²SCAN+D3 DFPT Γ-point phonons, permittivity and Born charges with their ground state (14 atoms, 4×4×4 k-mesh): 30 s on 16 vCPUs (AMD EPYC)"}, {"method": "r²SCAN, of the electrons alone, at long wavelengths", "program": "our DFT code", "structure_from": "r²SCAN", "calculation": "the dielectric response", "qualified_as": {"refractive index": "not at the measured wavelength"}, "values": {"refractive index": 1.68}, "vCPU_hours": 0.15, "longest_run": "Our DFT code, r²SCAN DFPT Γ-point phonons, permittivity and Born charges with their ground state (14 atoms, 4×4×4 k-mesh): 34 s on 16 vCPUs (AMD EPYC)"}, {"method": "r²SCAN, of the electrons alone, at long wavelengths", "program": "VASP 6.6.1", "structure_from": "r²SCAN", "calculation": "the dielectric response", "qualified_as": {"refractive index": "not at the measured wavelength"}, "notes": ["VASP calculated the response to a field from finite fields, and the vibrations at Γ from displacements in r²SCAN, for the crystal as our DFT code relaxed it."], "values": {"refractive index": 1.67}}, {"method": "r²SCAN, of the electrons alone, at long wavelengths", "program": "our DFT code", "structure_from": "r²SCAN+rVV10", "calculation": "the dielectric response", "qualified_as": {"refractive index": "not at the measured wavelength"}, "values": {"refractive index": 1.68}, "vCPU_hours": 0.72, "longest_run": "Our DFT code, r²SCAN+rVV10 finite-difference Γ-point phonons with their ground state (14 atoms, 4×4×4 k-mesh): 2.6 min on 16 vCPUs (AMD EPYC)"}, {"method": "r²SCAN, of the electrons alone, at long wavelengths", "program": "our DFT code", "structure_from": "r²SCAN+D4", "calculation": "the dielectric response", "qualified_as": {"refractive index": "not at the measured wavelength"}, "values": {"refractive index": 1.68}, "vCPU_hours": 0.14, "longest_run": "Our DFT code, r²SCAN+D4 finite-difference Γ-point phonons with their ground state (14 atoms, 4×4×4 k-mesh): 26 s on 16 vCPUs (AMD EPYC)"}], "functionals with a Hubbard U": [{"method": "PBE+U, of the electrons alone, at long wavelengths", "program": "our DFT code", "structure_from": "PBE+U", "calculation": "the dielectric response", "qualified_as": {"refractive index": "not at the measured wavelength"}, "values": {"refractive index": 1.7}, "vCPU_hours": 0.063, "longest_run": "Our DFT code, PBE+U DFPT Γ-point phonons, permittivity and Born charges with their ground state (14 atoms, 4×4×4 k-mesh): 57 s on 4 vCPUs (AMD EPYC)"}], "hybrid functionals": [{"method": "B3LYP, of the electrons alone, at long wavelengths", "program": "our DFT code", "structure_from": "B3LYP", "calculation": "the dielectric response", "qualified_as": {"refractive index": "not at the measured wavelength"}, "values": {"refractive index": 1.64}, "vCPU_hours": 0.79, "longest_run": "Our DFT code, B3LYP DFPT Γ-point phonons with their ground state (14 atoms, 3×3×3 k-mesh): 1.9 min on 16 vCPUs (AMD EPYC)"}, {"method": "HSE06+D3, of the electrons alone, at long wavelengths", "program": "our DFT code", "structure_from": "HSE06+D3", "calculation": "the dielectric response", "qualified_as": {"refractive index": "not at the measured wavelength"}, "values": {"refractive index": 1.66}, "vCPU_hours": 0.72, "longest_run": "Our DFT code, HSE06+D3 DFPT Γ-point phonons with their ground state (14 atoms, 3×3×3 k-mesh): 1.7 min on 16 vCPUs (AMD EPYC)"}, {"method": "HSE06, of the electrons alone, at long wavelengths", "program": "our DFT code", "structure_from": "HSE06", "calculation": "the dielectric response", "qualified_as": {"refractive index": "not at the measured wavelength"}, "values": {"refractive index": 1.64}, "vCPU_hours": 0.73, "longest_run": "Our DFT code, HSE06 DFPT Γ-point phonons with their ground state (14 atoms, 3×3×3 k-mesh): 1.7 min on 16 vCPUs (AMD EPYC)"}, {"method": "HSEsol, of the electrons alone, at long wavelengths", "program": "our DFT code", "structure_from": "HSEsol", "calculation": "the dielectric response", "qualified_as": {"refractive index": "not at the measured wavelength"}, "values": {"refractive index": 1.66}, "vCPU_hours": 0.73, "longest_run": "Our DFT code, HSEsol DFPT Γ-point phonons with their ground state (14 atoms, 3×3×3 k-mesh): 1.7 min on 16 vCPUs (AMD EPYC)"}, {"method": "PBE0, of the electrons alone, at long wavelengths", "program": "our DFT code", "structure_from": "PBE0", "calculation": "the dielectric response", "qualified_as": {"refractive index": "not at the measured wavelength"}, "values": {"refractive index": 1.64}, "vCPU_hours": 1.0, "longest_run": "Our DFT code, PBE0 DFPT Γ-point phonons with their ground state (14 atoms, 3×3×3 k-mesh): 95 s on 16 vCPUs (AMD EPYC)"}, {"method": "r²SCAN0, of the electrons alone, at long wavelengths", "program": "our DFT code", "structure_from": "r²SCAN0", "calculation": "the dielectric response", "qualified_as": {"refractive index": "not at the measured wavelength"}, "values": {"refractive index": 1.64}, "vCPU_hours": 0.89, "longest_run": "Our DFT code, r²SCAN0 DFPT Γ-point phonons with their ground state (14 atoms, 3×3×3 k-mesh): 2.0 min on 16 vCPUs (AMD EPYC)"}, {"method": "r²SCANh, of the electrons alone, at long wavelengths", "program": "our DFT code", "structure_from": "r²SCANh", "calculation": "the dielectric response", "qualified_as": {"refractive index": "not at the measured wavelength"}, "values": {"refractive index": 1.66}, "vCPU_hours": 0.78, "longest_run": "Our DFT code, r²SCANh DFPT Γ-point phonons with their ground state (14 atoms, 3×3×3 k-mesh): 1.8 min on 16 vCPUs (AMD EPYC)"}]}}